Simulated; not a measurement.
{"formula": "InP", "space_group": "F-43m", "property": "permittivity and refractive index", "units": {}, "notes": ["A static permittivity can change greatly with temperature where a phonon is soft.", "An index that is measured with visible or near-infrared light lies above its long-wavelength limit, and the more so the nearer the light is to the gap.", "The starting structure is a measured one from the Crystallography Open Database, with 2 atoms in the primitive cell.", "A method without structure_from relaxed the crystal itself. Its time sums all of its runs on this crystal, with any search of magnetic orders. A method with structure_from starts from that ground state, whose runs its time leaves out, and so does one with relaxed_again_from, which then relaxes the crystal by its own method. Runs on elements and free atoms, which many crystals share, are mostly left out too. Machines differ, so like runs' times can differ severalfold. K-points are counted before symmetry."], "caution": "Some of these results are doubtful; see the notes after them.", "measured": [{"quantity": "static permittivity", "value": 12.61, "conditions": "at room temperature, by infrared spectroscopy", "source": "quoted by Young and Frederikse, Journal of Physical and Chemical Reference Data, 1973"}, {"quantity": "electronic permittivity", "value": 9.61, "conditions": "at 300 K", "source": "quoted by Skelton et al., arXiv:2005.00277, 2020"}, {"quantity": "refractive index", "value": 3.05, "conditions": "for light of 10 μm", "source": "quoted by Durvasula and Murarka, GACIAC HB-84-01, 1984"}], "calculated": {"the local density approximation": [{"method": "LDA", "program": "our DFT code", "structure_from": "LDA", "calculation": "the dielectric response", "qualified_as": {"refractive index": "of the electrons alone, at long wavelengths"}, "caution": "Some of these results are doubtful; see the notes after them.", "values": {"static permittivity": 14.3, "electronic permittivity": 11.6, "refractive index": 3.41}, "minus_measured": {"static permittivity": 1.7, "electronic permittivity": 2.0, "refractive index": 0.36}, "vCPU_hours": 0.017, "longest_run": "Our DFT code, LDA DFPT Γ-point phonons, permittivity and Born charges with their ground state (2 atoms, 9×9×9 k-mesh, 12×12×12 non-uniform k-mesh for the field's response in a reduced basis): 15 s on 4 vCPUs (Intel Xeon)", "notes_on_the_results": {"notes": ["In LDA, whose gaps are usually too narrow, the least direct gap is only 0.58 eV, so the index and the figures that follow from it may be too large."]}}], "GGAs": [{"method": "PBE", "program": "our DFT code", "structure_from": "PBE", "calculation": "the dielectric response", "qualified_as": {"refractive index": "of the electrons alone, at long wavelengths"}, "caution": "Some of these results are doubtful; see the notes after them.", "values": {"static permittivity": 15.1, "electronic permittivity": 11.9, "refractive index": 3.44}, "minus_measured": {"static permittivity": 2.5, "electronic permittivity": 2.3, "refractive index": 0.39}, "vCPU_hours": 0.088, "longest_run": "Our DFT code, PBE DFPT Γ-point phonons, permittivity and Born charges with their ground state (2 atoms, 9×9×9 k-mesh, 12×12×12 non-uniform k-mesh for the field's response in a reduced basis): 79 s on 4 vCPUs (Intel Xeon)", "notes_on_the_results": {"notes": ["In PBE, whose gaps are usually too narrow, the least direct gap is only 0.44 eV, so the index and the figures that follow from it may be too large."]}}, {"method": "PBEsol", "program": "our DFT code", "structure_from": "PBEsol", "calculation": "the dielectric response", "qualified_as": {"refractive index": "of the electrons alone, at long wavelengths"}, "caution": "Some of these results are doubtful; see the notes after them.", "values": {"static permittivity": 14.4, "electronic permittivity": 11.6, "refractive index": 3.4}, "minus_measured": {"static permittivity": 1.8, "electronic permittivity": 2.0, "refractive index": 0.35}, "vCPU_hours": 0.021, "longest_run": "Our DFT code, PBEsol DFPT Γ-point phonons, permittivity and Born charges with their ground state (2 atoms, 9×9×9 k-mesh, 12×12×12 non-uniform k-mesh for the field's response in a reduced basis): 19 s on 4 vCPUs (Intel Xeon)", "notes_on_the_results": {"notes": ["In PBEsol, whose gaps are usually too narrow, the least direct gap is only 0.57 eV, so the index and the figures that follow from it may be too large."]}}, {"method": "PBEsol", "program": "our DFT code", "structure_from": "r²SCAN+rVV10", "calculation": "the electrons' response", "qualified_as": {"electronic permittivity": "on the structure from r²SCAN+rVV10", "refractive index": "on the structure from r²SCAN+rVV10, of the electrons alone, at long wavelengths"}, "values": {"electronic permittivity": 11.6, "refractive index": 3.41}, "minus_measured": {"electronic permittivity": 2.0, "refractive index": 0.36}, "vCPU_hours": 0.16, "longest_run": "Our DFT code, PBEsol DFPT permittivity and Born charges with their ground state (2 atoms, 432 k-points, 4,704-point non-uniform k-mesh for the field's response in a reduced basis): 2.4 min on 4 vCPUs (Intel Xeon)"}, {"method": "revPBE", "program": "our DFT code", "structure_from": "revPBE", "calculation": "the dielectric response", "qualified_as": {"refractive index": "of the electrons alone, at long wavelengths"}, "caution": "Some of these results are doubtful; see the notes after them.", "values": {"static permittivity": 15.2, "electronic permittivity": 11.8, "refractive index": 3.44}, "minus_measured": {"static permittivity": 2.6, "electronic permittivity": 2.2, "refractive index": 0.39}, "vCPU_hours": 0.022, "longest_run": "Our DFT code, revPBE DFPT Γ-point phonons, permittivity and Born charges with their ground state (2 atoms, 9×9×9 k-mesh, 12×12×12 non-uniform k-mesh for the field's response in a reduced basis): 20 s on 4 vCPUs (Intel Xeon)", "notes_on_the_results": {"notes": ["In revPBE, whose gaps are usually too narrow, the least direct gap is only 0.43 eV, so the index and the figures that follow from it may be too large."]}}, {"method": "RPBE", "program": "our DFT code", "structure_from": "RPBE", "calculation": "the dielectric response", "qualified_as": {"refractive index": "of the electrons alone, at long wavelengths"}, "caution": "Some of these results are doubtful; see the notes after them.", "values": {"static permittivity": 15.3, "electronic permittivity": 11.8, "refractive index": 3.44}, "minus_measured": {"static permittivity": 2.7, "electronic permittivity": 2.2, "refractive index": 0.39}, "vCPU_hours": 0.02, "longest_run": "Our DFT code, RPBE DFPT Γ-point phonons, permittivity and Born charges with their ground state (2 atoms, 9×9×9 k-mesh, 12×12×12 non-uniform k-mesh for the field's response in a reduced basis): 18 s on 4 vCPUs (Intel Xeon)", "notes_on_the_results": {"notes": ["In RPBE, whose gaps are usually too narrow, the least direct gap is only 0.42 eV, so the index and the figures that follow from it may be too large."]}}], "GGAs with dispersion forces": [{"method": "PBE+D3", "program": "our DFT code", "structure_from": "PBE+D3", "calculation": "the dielectric response", "qualified_as": {"refractive index": "of the electrons alone, at long wavelengths"}, "caution": "Some of these results are doubtful; see the notes after them.", "values": {"static permittivity": 14.1, "electronic permittivity": 11.2, "refractive index": 3.34}, "minus_measured": {"static permittivity": 1.5, "electronic permittivity": 1.6, "refractive index": 0.29}, "vCPU_hours": 0.088, "longest_run": "Our DFT code, PBE+D3 DFPT Γ-point phonons, permittivity and Born charges with their ground state (2 atoms, 9×9×9 k-mesh, 12×12×12 non-uniform k-mesh for the field's response in a reduced basis): 79 s on 4 vCPUs (Intel Xeon)", "notes_on_the_results": {"notes": ["In PBE+D3, whose gaps are usually too narrow, the least direct gap is only 0.63 eV, so the index and the figures that follow from it may be too large."]}}, {"method": "revPBE+D3", "program": "our DFT code", "structure_from": "revPBE+D3", "calculation": "the dielectric response", "qualified_as": {"refractive index": "of the electrons alone, at long wavelengths"}, "caution": "Some of these results are doubtful; see the notes after them.", "values": {"static permittivity": 13.4, "electronic permittivity": 10.6, "refractive index": 3.26}, "minus_measured": {"static permittivity": 0.8, "electronic permittivity": 1.0, "refractive index": 0.21}, "vCPU_hours": 0.019, "longest_run": "Our DFT code, revPBE+D3 DFPT Γ-point phonons, permittivity and Born charges with their ground state (2 atoms, 9×9×9 k-mesh, 12×12×12 non-uniform k-mesh for the field's response in a reduced basis): 17 s on 4 vCPUs (Intel Xeon)", "notes_on_the_results": {"notes": ["In revPBE+D3, whose gaps are usually too narrow, the least direct gap is only 0.79 eV, so the index and the figures that follow from it may be too large."]}}], "meta-GGAs": [{"method": "r²SCAN", "program": "our DFT code", "structure_from": "r²SCAN+rVV10", "calculation": "the dielectric response", "qualified_as": {"refractive index": "of the electrons alone, at long wavelengths"}, "caution": "Some of these results are doubtful; see the notes after them.", "values": {"electronic permittivity": 9.62, "refractive index": 3.1}, "minus_measured": {"electronic permittivity": 0.01, "refractive index": 0.05}, "vCPU_hours": 0.088, "longest_run": "Our DFT code, r²SCAN DFPT permittivity and Born charges with their ground state (2 atoms, 432 k-points, 1,536-point non-uniform k-mesh for the field's response in a reduced basis): 64 s on 4 vCPUs (Intel Xeon)", "time_is_shared_with": ["r²SCAN+rVV10"], "notes_on_the_results": {"notes": ["In r²SCAN, whose gaps are usually too narrow, the least direct gap is only 1.06 eV, so the index and the figures that follow from it may be too large."]}}, {"method": "r²SCAN", "program": "our DFT code", "structure_from": "r²SCAN", "calculation": "the dielectric response", "qualified_as": {"refractive index": "of the electrons alone, at long wavelengths"}, "caution": "Some of these results are doubtful; see the notes after them.", "values": {"static permittivity": 12.7, "electronic permittivity": 9.73, "refractive index": 3.12}, "minus_measured": {"static permittivity": 0.1, "electronic permittivity": 0.12, "refractive index": 0.07}, "vCPU_hours": 0.24, "longest_run": "Our DFT code, r²SCAN DFPT Γ-point phonons, permittivity and Born charges with their ground state (2 atoms, 432 k-points, 4,056-point non-uniform k-mesh for the field's response in a reduced basis): 3.7 min on 4 vCPUs (Intel Xeon)", "notes_on_the_results": {"notes": ["In r²SCAN, whose gaps are usually too narrow, the least direct gap is only 1.03 eV, so the index and the figures that follow from it may be too large."]}}, {"method": "r²SCAN", "program": "our DFT code", "structure_from": "r²SCAN+D4", "calculation": "the dielectric response", "qualified_as": {"refractive index": "of the electrons alone, at long wavelengths"}, "caution": "Some of these results are doubtful; see the notes after them.", "values": {"electronic permittivity": 9.63, "refractive index": 3.1}, "minus_measured": {"electronic permittivity": 0.02, "refractive index": 0.05}, "vCPU_hours": 0.084, "longest_run": "Our DFT code, r²SCAN DFPT permittivity and Born charges with their ground state (2 atoms, 432 k-points, 1,536-point non-uniform k-mesh for the field's response in a reduced basis): 70 s on 4 vCPUs (Intel Xeon)", "time_is_shared_with": ["r²SCAN+D4"], "notes_on_the_results": {"notes": ["In r²SCAN, whose gaps are usually too narrow, the least direct gap is only 1.08 eV, so the index and the figures that follow from it may be too large."]}}, {"method": "r²SCAN with spin–orbit coupling", "program": "our DFT code", "structure_from": "r²SCAN+rVV10", "calculation": "an absorption spectrum with spin–orbit coupling", "qualified_as": {"electronic permittivity": "by independent particles and with the shift to HSE06's gap", "refractive index": "by independent particles and with the shift to HSE06's gap, at long wavelengths"}, "values": {"electronic permittivity": 9.07, "refractive index": 3.01}, "minus_measured": {"electronic permittivity": -0.54, "refractive index": -0.04}, "vCPU_hours": 0.53, "longest_run": "Our DFT code, r²SCAN single point with independent-particle optics (2 atoms, 7×7×7 k-mesh, 42×42×42 k-mesh for the optics, 11 empty bands): 78 s on 4 vCPUs (Intel Xeon)"}, {"method": "r²SCAN+D3", "program": "our DFT code", "structure_from": "r²SCAN+D3", "calculation": "the dielectric response", "qualified_as": {"refractive index": "of the electrons alone, at long wavelengths"}, "caution": "Some of these results are doubtful; see the notes after them.", "values": {"static permittivity": 12.5, "electronic permittivity": 9.59, "refractive index": 3.1}, "minus_measured": {"static permittivity": -0.1, "electronic permittivity": -0.02, "refractive index": 0.05}, "vCPU_hours": 0.073, "longest_run": "Our DFT code, r²SCAN+D3 DFPT Γ-point phonons, permittivity and Born charges with their ground state (2 atoms, 432 k-points, 1,536-point non-uniform k-mesh for the field's response in a reduced basis): 66 s on 4 vCPUs (Intel Xeon)", "notes_on_the_results": {"notes": ["In r²SCAN+D3, whose gaps are usually too narrow, the least direct gap is only 1.11 eV, so the index and the figures that follow from it may be too large."]}}, {"method": "r²SCAN+D4", "program": "our DFT code", "structure_from": "r²SCAN+D4", "calculation": "the dielectric response", "caution": "Some of these results are doubtful; see the notes after them.", "values": {"static permittivity": 12.5}, "minus_measured": {"static permittivity": -0.1}, "vCPU_hours": 0.084, "longest_run": "Our DFT code, r²SCAN DFPT permittivity and Born charges with their ground state (2 atoms, 432 k-points, 1,536-point non-uniform k-mesh for the field's response in a reduced basis): 70 s on 4 vCPUs (Intel Xeon)", "time_is_shared_with": ["r²SCAN"], "notes_on_the_results": {"notes": ["In r²SCAN, whose gaps are usually too narrow, the least direct gap is only 1.08 eV, so the index and the figures that follow from it may be too large."]}}, {"method": "r²SCAN+rVV10", "program": "our DFT code", "structure_from": "r²SCAN+rVV10", "calculation": "the dielectric response", "caution": "Some of these results are doubtful; see the notes after them.", "values": {"static permittivity": 12.5}, "minus_measured": {"static permittivity": -0.1}, "vCPU_hours": 0.088, "longest_run": "Our DFT code, r²SCAN DFPT permittivity and Born charges with their ground state (2 atoms, 432 k-points, 1,536-point non-uniform k-mesh for the field's response in a reduced basis): 64 s on 4 vCPUs (Intel Xeon)", "time_is_shared_with": ["r²SCAN"], "notes_on_the_results": {"notes": ["In r²SCAN, whose gaps are usually too narrow, the least direct gap is only 1.06 eV, so the index and the figures that follow from it may be too large."]}}, {"method": "r²SCAN+rVV10", "program": "VASP 6.6.1", "structure_from": "r²SCAN+rVV10", "calculation": "the dielectric response", "qualified_as": {"refractive index": "of the electrons alone, at long wavelengths"}, "notes": ["VASP calculated the response to a field from finite fields, and the vibrations at Γ from displacements in r²SCAN+rVV10, for the crystal as our DFT code relaxed it."], "values": {"static permittivity": 12.5, "electronic permittivity": 9.58, "refractive index": 3.1}, "minus_measured": {"static permittivity": -0.1, "electronic permittivity": -0.03, "refractive index": 0.05}}, {"method": "r²SCAN+rVV10 with independent particles and r²SCAN+rVV10's gap", "program": "our DFT code", "structure_from": "r²SCAN+rVV10", "calculation": "an absorption spectrum", "qualified_as": {"refractive index": "at long wavelengths"}, "values": {"electronic permittivity": 9.87, "refractive index": 3.14}, "minus_measured": {"electronic permittivity": 0.26, "refractive index": 0.09}, "vCPU_hours": 0.01, "longest_run": "Our DFT code, r²SCAN+rVV10 single point with independent-particle optics (2 atoms, 7×7×7 k-mesh, 11 empty bands): 6 s on 4 vCPUs (Intel Xeon)"}], "hybrid functionals": [{"method": "B3LYP", "program": "our DFT code", "structure_from": "B3LYP", "calculation": "the dielectric response", "qualified_as": {"refractive index": "of the electrons alone, at long wavelengths"}, "caution": "Some of these results are doubtful; see the notes after them.", "values": {"static permittivity": 13.1, "electronic permittivity": 9.83, "refractive index": 3.14}, "minus_measured": {"static permittivity": 0.5, "electronic permittivity": 0.22, "refractive index": 0.09}, "vCPU_hours": 1.1, "longest_run": "Our DFT code, B3LYP DFPT Γ-point phonons with their ground state (2 atoms, 9×9×9 k-mesh): 1.7 min on 32 vCPUs (AMD EPYC)"}, {"method": "HSE06", "program": "our DFT code", "structure_from": "HSE06", "calculation": "the dielectric response", "qualified_as": {"refractive index": "of the electrons alone, at long wavelengths"}, "values": {"static permittivity": 12.0, "electronic permittivity": 9.14, "refractive index": 3.02}, "minus_measured": {"static permittivity": -0.6, "electronic permittivity": -0.47, "refractive index": -0.03}, "vCPU_hours": 0.4, "longest_run": "Our DFT code, HSE06 DFPT Γ-point phonons with their ground state (2 atoms, 432 k-points): 38 s on 16 vCPUs (Intel Xeon)"}, {"method": "HSE06", "program": "our DFT code", "structure_from": "r²SCAN+rVV10", "calculation": "the electrons' response", "qualified_as": {"electronic permittivity": "on the structure from r²SCAN+rVV10", "refractive index": "on the structure from r²SCAN+rVV10, of the electrons alone, at long wavelengths"}, "values": {"electronic permittivity": 9.07, "refractive index": 3.01}, "minus_measured": {"electronic permittivity": -0.54, "refractive index": -0.04}, "vCPU_hours": 0.25, "longest_run": "Our DFT code, HSE06 DFPT permittivity and Born charges with their ground state (2 atoms, 6×6×6 k-mesh, 8×8×8 non-uniform k-mesh for the field's response in a reduced basis, 3×3×3 k-mesh for the exact exchange in that response): 52 s on 16 vCPUs (Intel Xeon)"}, {"method": "HSE06+D3", "program": "our DFT code", "structure_from": "HSE06+D3", "calculation": "the dielectric response", "qualified_as": {"refractive index": "of the electrons alone, at long wavelengths"}, "values": {"static permittivity": 11.5, "electronic permittivity": 8.87, "refractive index": 2.98}, "minus_measured": {"static permittivity": -1.1, "electronic permittivity": -0.74, "refractive index": -0.07}, "vCPU_hours": 0.32, "longest_run": "Our DFT code, HSE06+D3 DFPT Γ-point phonons with their ground state (2 atoms, 432 k-points): 39 s on 16 vCPUs (Intel Xeon)"}, {"method": "HSEsol", "program": "our DFT code", "structure_from": "HSEsol", "calculation": "the dielectric response", "qualified_as": {"refractive index": "of the electrons alone, at long wavelengths"}, "values": {"static permittivity": 11.9, "electronic permittivity": 9.19, "refractive index": 3.03}, "minus_measured": {"static permittivity": -0.7, "electronic permittivity": -0.42, "refractive index": -0.02}, "vCPU_hours": 0.35, "longest_run": "Our DFT code, HSEsol DFPT Γ-point phonons with their ground state (2 atoms, 432 k-points): 44 s on 16 vCPUs (Intel Xeon)"}, {"method": "PBE0", "program": "our DFT code", "structure_from": "PBE0", "calculation": "the dielectric response", "qualified_as": {"refractive index": "of the electrons alone, at long wavelengths"}, "caution": "Some of these results are doubtful; see the notes after them.", "values": {"static permittivity": 11.8, "electronic permittivity": 8.92, "refractive index": 2.99}, "minus_measured": {"static permittivity": -0.8, "electronic permittivity": -0.69, "refractive index": -0.06}, "vCPU_hours": 0.57, "longest_run": "Our DFT code, PBE0 DFPT permittivity and Born charges with their ground state (2 atoms, 9×9×9 k-mesh): 52 s on 16 vCPUs (Intel Xeon)"}, {"method": "r²SCAN+rVV10 with independent particles and HSE06's gap", "program": "our DFT code", "structure_from": "r²SCAN+rVV10", "calculation": "an absorption spectrum", "qualified_as": {"refractive index": "at long wavelengths"}, "values": {"electronic permittivity": 9.13, "refractive index": 3.02}, "minus_measured": {"electronic permittivity": -0.48, "refractive index": -0.03}, "vCPU_hours": 0.13, "longest_run": "Our DFT code, HSE06 single point with band energies (2 atoms, 7×7×7 k-mesh, bands at 2 k-points): 27 s on 16 vCPUs (Intel Xeon)"}, {"method": "r²SCAN0", "program": "our DFT code", "structure_from": "r²SCAN0", "calculation": "the dielectric response", "qualified_as": {"refractive index": "of the electrons alone, at long wavelengths"}, "caution": "Some of these results are doubtful; see the notes after them.", "values": {"static permittivity": 11.3, "electronic permittivity": 8.47, "refractive index": 2.91}, "minus_measured": {"static permittivity": -1.3, "electronic permittivity": -1.14, "refractive index": -0.14}, "vCPU_hours": 0.67, "longest_run": "Our DFT code, r²SCAN0 DFPT Γ-point phonons with their ground state (2 atoms, 432 k-points): 64 s on 16 vCPUs (AMD EPYC)"}, {"method": "r²SCANh", "program": "our DFT code", "structure_from": "r²SCANh", "calculation": "the dielectric response", "qualified_as": {"refractive index": "of the electrons alone, at long wavelengths"}, "caution": "Some of these results are doubtful; see the notes after them.", "values": {"static permittivity": 12.0, "electronic permittivity": 9.1, "refractive index": 3.02}, "minus_measured": {"static permittivity": -0.6, "electronic permittivity": -0.51, "refractive index": -0.03}, "vCPU_hours": 0.76, "longest_run": "Our DFT code, r²SCANh DFPT permittivity and Born charges with their ground state (2 atoms, 9×9×9 k-mesh): 50 s on 16 vCPUs (Intel Xeon)"}], "GW and the Bethe–Salpeter equation": [{"method": "r²SCAN+rVV10 with independent particles and G₀W₀'s gap", "program": "our DFT code", "structure_from": "r²SCAN+rVV10", "calculation": "an absorption spectrum", "qualified_as": {"refractive index": "at long wavelengths"}, "notes": ["A shift to G₀W₀'s gap, with no excitons to draw the absorption back down, tends to make the index and its dispersion too low, most where the gap is wide."], "values": {"electronic permittivity": 9.08, "refractive index": 3.01}, "minus_measured": {"electronic permittivity": -0.53, "refractive index": -0.04}, "vCPU_hours": 0.33, "longest_run": "Our DFT code, G₀W₀@r²SCAN quasiparticle energies with their ground state (2 atoms, 2×2×2 k-mesh, 1,714 bands, 600 eV screening cutoff): 2.4 min on 4 vCPUs (Intel Xeon)"}]}, "without_a_value": [{"methods": ["the dielectric response, on BLYP in our DFT code"], "why": "Our set-up doesn't run it: A permittivity needs an insulator, and this crystal has no gap, or almost none. That goes by its ground state in BLYP, and not by the real crystal."}], "notes_on_the_results": {"notes_on_several_methods": [{"methods": ["LDA", "PBE", "PBEsol in our DFT code, on the structure from PBEsol", "revPBE", "RPBE", "PBE+D3", "revPBE+D3", "r²SCAN in our DFT code, on the structure from r²SCAN", "r²SCAN+D3"], "note": "The k-mesh may be coarse for the vibrations. It wasn't refined further, since a small error in their forces would change the static permittivity by under 4%."}, {"methods": ["B3LYP", "PBE0", "r²SCAN0", "r²SCANh"], "note": "The field's k-mesh was a little too coarse. So the response is corrected by two thirds of the change that r²SCAN shows from that mesh to a converged one, since HSE06's electronic permittivity changed by about that share in our tests."}]}}